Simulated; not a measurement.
{"formula": "NaClO3", "space_group": "P2_13", "property": "cell", "units": {"volume": "Å³ per atom", "a": "Å"}, "notes": ["The measured volume is a single paper's, mostly at room temperature, and other papers' can differ from it by 1 or 2%.", "A calculated cell leaves out zero-point and thermal expansion, unless its method names them.", "The starting structure is a measured one from the Crystallography Open Database, with 20 atoms in the primitive cell.", "A method without structure_from relaxed the crystal itself. Its time sums all of its runs on this crystal, with any search of magnetic orders. A method with structure_from starts from that ground state, whose runs its time leaves out, and so does one with relaxed_again_from, which then relaxes the crystal by its own method. Runs on elements and free atoms, which many crystals share, are mostly left out too. Machines differ, so like runs' times can differ severalfold. K-points are counted before symmetry."], "measured": [{"quantity": "volume", "value": 14.18, "conditions": "at an unlisted temperature", "source": "Zeitschrift für Kristallographie 71, 517, 1929; COD 1010216", "remark": "Cells that old were often given in kX units, and so may be 0.2% too short."}, {"quantity": "a", "value": 6.57, "conditions": "at an unlisted temperature", "source": "Zeitschrift für Kristallographie 71, 517, 1929; COD 1010216"}], "calculated": {"learned potentials": [{"method": "MACE-MPA-0 (a learned potential that was trained on PBE), at its own relaxed structure and not DFT's", "program": "UPET 0.3.1; MACE 0.3.16; ASE 3.30", "calculation": "a look by learned potentials", "values": {"volume": 15.04}, "minus_measured": {"volume": 0.86}, "vCPU_hours": 0.28, "longest_run": "The learned potentials MACE-MPA-0, PET-MAD, PET-OMat and PET-OMATPES, relaxation in each (8 atoms): 48 s on 4 vCPUs (AMD EPYC)", "time_is_shared_with": ["PET-MAD", "PET-OMATPES", "PET-OMat"]}, {"method": "PET-MAD (a learned potential that was trained on r²SCAN), at its own relaxed structure and not DFT's", "program": "UPET 0.3.1; MACE 0.3.16; ASE 3.30", "calculation": "a look by learned potentials", "values": {"volume": 13.94}, "minus_measured": {"volume": -0.24}, "vCPU_hours": 0.28, "longest_run": "The learned potentials MACE-MPA-0, PET-MAD, PET-OMat and PET-OMATPES, relaxation in each (8 atoms): 48 s on 4 vCPUs (AMD EPYC)", "time_is_shared_with": ["PET-OMATPES", "PET-OMat", "MACE-MPA-0"]}, {"method": "PET-OMat (a learned potential that was trained on PBE), at its own relaxed structure and not DFT's", "program": "UPET 0.3.1; MACE 0.3.16; ASE 3.30", "calculation": "a look by learned potentials", "values": {"volume": 14.92}, "minus_measured": {"volume": 0.74}, "vCPU_hours": 0.28, "longest_run": "The learned potentials MACE-MPA-0, PET-MAD, PET-OMat and PET-OMATPES, relaxation in each (8 atoms): 48 s on 4 vCPUs (AMD EPYC)", "time_is_shared_with": ["PET-MAD", "PET-OMATPES", "MACE-MPA-0"]}, {"method": "PET-OMATPES (a learned potential that was trained on r²SCAN), at its own relaxed structure and not DFT's", "program": "UPET 0.3.1; MACE 0.3.16; ASE 3.30", "calculation": "a look by learned potentials", "values": {"volume": 13.73}, "minus_measured": {"volume": -0.45}, "vCPU_hours": 0.28, "longest_run": "The learned potentials MACE-MPA-0, PET-MAD, PET-OMat and PET-OMATPES, relaxation in each (8 atoms): 48 s on 4 vCPUs (AMD EPYC)", "time_is_shared_with": ["PET-MAD", "PET-OMat", "MACE-MPA-0"]}], "the local density approximation": [{"method": "LDA", "program": "our DFT code", "values": {"volume": 12.95, "a": 6.375}, "minus_measured": {"volume": -1.23, "a": -0.195}, "volume_above_measured_percent": -8.6, "vCPU_hours": 0.057, "longest_run": "Our DFT code, LDA relaxation (20 atoms, 32 k-points, 5 steps): 13 s on 4 vCPUs (AMD EPYC)"}], "GGAs": [{"method": "AM05", "program": "VASP 6.6.1", "values": {"volume": 14.99, "a": 6.693}, "minus_measured": {"volume": 0.81, "a": 0.123}, "volume_above_measured_percent": 5.7}, {"method": "BLYP", "program": "our DFT code", "values": {"volume": 15.5, "a": 6.768}, "minus_measured": {"volume": 1.32, "a": 0.198}, "volume_above_measured_percent": 9.3, "vCPU_hours": 0.079, "longest_run": "Our DFT code, BLYP relaxation (20 atoms, 32 k-points, 8 steps): 30 s on 4 vCPUs (AMD EPYC)"}, {"method": "PBE", "program": "VASP 6.6.1", "values": {"volume": 15.09, "a": 6.707}, "minus_measured": {"volume": 0.91, "a": 0.137}, "volume_above_measured_percent": 6.4}, {"method": "PBE", "program": "our DFT code", "values": {"volume": 15.11, "a": 6.711}, "minus_measured": {"volume": 0.93, "a": 0.141}, "volume_above_measured_percent": 6.6, "vCPU_hours": 0.11, "longest_run": "Our DFT code, PBE relaxation (20 atoms, 32 k-points, 8 steps): 53 s on 4 vCPUs (Intel Xeon)"}, {"method": "PBEsol", "program": "our DFT code", "values": {"volume": 14.23, "a": 6.577}, "minus_measured": {"volume": 0.05, "a": 0.007}, "volume_above_measured_percent": 0.3, "vCPU_hours": 0.054, "longest_run": "Our DFT code, PBEsol single point with band energies (20 atoms, 32 k-points, bands at 33 k-points): 15 s on 4 vCPUs (AMD EPYC)"}, {"method": "PBEsol", "program": "VASP 6.6.1", "values": {"volume": 14.25, "a": 6.58}, "minus_measured": {"volume": 0.07, "a": 0.01}, "volume_above_measured_percent": 0.5}, {"method": "revPBE", "program": "our DFT code", "values": {"volume": 16.46, "a": 6.906}, "minus_measured": {"volume": 2.28, "a": 0.336}, "volume_above_measured_percent": 16.1, "vCPU_hours": 0.088, "longest_run": "Our DFT code, revPBE relaxation (20 atoms, 32 k-points, 8 steps): 30 s on 4 vCPUs (AMD EPYC)"}, {"method": "RPBE", "program": "our DFT code", "values": {"volume": 16.61, "a": 6.926}, "minus_measured": {"volume": 2.43, "a": 0.356}, "volume_above_measured_percent": 17.1, "vCPU_hours": 0.088, "longest_run": "Our DFT code, RPBE relaxation (20 atoms, 32 k-points, 8 steps): 24 s on 4 vCPUs (AMD EPYC)"}, {"method": "PBEsol, at 300 K with vibrations, on the crystal relaxed again in that", "program": "Our DFT code; the learned potential PET-OMAD; the learned potential PET-MAD; the learned potential PET-OMat", "relaxed_again_from": "r²SCAN", "calculation": "quasi-harmonic phonons", "notes": ["Learned potentials only chose its wavevectors and screened its stability."], "caution": "Some of these results are doubtful; see the notes after them.", "values": {"volume": 14.87}, "details": {"volume": "and 14.23 without them"}, "minus_measured": {"volume": 0.69}, "vCPU_hours": 2.0, "longest_run": "Our DFT code, PBEsol single point (40 atoms, 16 k-points): 17 s on 4 vCPUs (AMD EPYC)", "notes_on_the_results": {"notes": ["In DFT the crystal is stable at the wavevectors that were calculated, near the volume that zero-point motion gives it. It is stable throughout the zone in the learned potentials PET-OMAD and PET-OMat, on structures that the potentials relaxed and DFT didn't. But in the learned potential PET-MAD, which relaxes the structure in place of DFT, the crystal has an imaginary mode of 30i cm⁻¹ at rest or under a slight strain."]}}], "GGAs with dispersion forces": [{"method": "BEEF-vdW", "program": "VASP 6.6.1", "values": {"volume": 15.19, "a": 6.722}, "minus_measured": {"volume": 1.01, "a": 0.152}, "volume_above_measured_percent": 7.1}, {"method": "optB86b-vdW", "program": "VASP 6.6.1", "values": {"volume": 14.11, "a": 6.56}, "minus_measured": {"volume": -0.07, "a": -0.01}, "volume_above_measured_percent": -0.5}, {"method": "optB88-vdW", "program": "VASP 6.6.1", "values": {"volume": 14.03, "a": 6.546}, "minus_measured": {"volume": -0.15, "a": -0.024}, "volume_above_measured_percent": -1.1}, {"method": "PBE+D3", "program": "our DFT code", "values": {"volume": 14.28, "a": 6.585}, "minus_measured": {"volume": 0.1, "a": 0.015}, "volume_above_measured_percent": 0.7, "vCPU_hours": 0.069, "longest_run": "Our DFT code, PBE+D3 relaxation (20 atoms, 32 k-points, 5 steps): 20 s on 4 vCPUs (Intel Xeon)"}, {"method": "rev-vdW-DF2", "program": "VASP 6.6.1", "values": {"volume": 14.18, "a": 6.57}, "minus_measured": {"volume": 0.0, "a": 0.0}, "volume_above_measured_percent": 0.0}, {"method": "revPBE+D3", "program": "our DFT code", "values": {"volume": 14.56, "a": 6.629}, "minus_measured": {"volume": 0.38, "a": 0.059}, "volume_above_measured_percent": 2.7, "vCPU_hours": 0.057, "longest_run": "Our DFT code, revPBE+D3 single point with band energies (20 atoms, 32 k-points, bands at 33 k-points): 15 s on 4 vCPUs (AMD EPYC)"}, {"method": "rVV10", "program": "VASP 6.6.1", "values": {"volume": 14.0, "a": 6.543}, "minus_measured": {"volume": -0.18, "a": -0.027}, "volume_above_measured_percent": -1.2}, {"method": "vdW-DF-cx", "program": "VASP 6.6.1", "values": {"volume": 14.49, "a": 6.617}, "minus_measured": {"volume": 0.31, "a": 0.047}, "volume_above_measured_percent": 2.2}, {"method": "vdW-DF2", "program": "VASP 6.6.1", "values": {"volume": 14.6, "a": 6.635}, "minus_measured": {"volume": 0.42, "a": 0.065}, "volume_above_measured_percent": 3.0}, {"method": "vdW-DF3-opt2", "program": "VASP 6.6.1", "values": {"volume": 13.95, "a": 6.534}, "minus_measured": {"volume": -0.23, "a": -0.036}, "volume_above_measured_percent": -1.6}], "meta-GGAs": [{"method": "LAK", "program": "VASP 6.6.1", "values": {"volume": 13.47, "a": 6.459}, "minus_measured": {"volume": -0.71, "a": -0.111}, "volume_above_measured_percent": -5.0}, {"method": "MS2", "program": "VASP 6.6.1", "values": {"volume": 14.09, "a": 6.556}, "minus_measured": {"volume": -0.09, "a": -0.014}, "volume_above_measured_percent": -0.7}, {"method": "revTPSS", "program": "VASP 6.6.1", "values": {"volume": 14.85, "a": 6.672}, "minus_measured": {"volume": 0.67, "a": 0.102}, "volume_above_measured_percent": 4.7}, {"method": "r²SCAN", "program": "our DFT code", "values": {"volume": 13.98, "a": 6.539}, "minus_measured": {"volume": -0.2, "a": -0.031}, "volume_above_measured_percent": -1.4, "vCPU_hours": 0.078, "longest_run": "Our DFT code, r²SCAN relaxation (20 atoms, 32 k-points, 5 steps): 20 s on 4 vCPUs (AMD EPYC)"}, {"method": "r²SCAN", "program": "VASP 6.6.1", "values": {"volume": 13.9, "a": 6.526}, "minus_measured": {"volume": -0.28, "a": -0.044}, "volume_above_measured_percent": -2.0}, {"method": "r²SCAN", "program": "ABINIT 10.8.3", "values": {"volume": 14.09, "a": 6.556}, "minus_measured": {"volume": -0.09, "a": -0.014}, "volume_above_measured_percent": -0.6}, {"method": "r²SCAN+D3", "program": "our DFT code", "values": {"volume": 13.66, "a": 6.488}, "minus_measured": {"volume": -0.52, "a": -0.082}, "volume_above_measured_percent": -3.7, "vCPU_hours": 0.08, "longest_run": "Our DFT code, r²SCAN+D3 relaxation (20 atoms, 32 k-points, 5 steps): 19 s on 4 vCPUs (AMD EPYC)"}, {"method": "r²SCAN+D4", "program": "our DFT code", "values": {"volume": 13.75, "a": 6.503}, "minus_measured": {"volume": -0.43, "a": -0.067}, "volume_above_measured_percent": -3.0, "vCPU_hours": 0.086, "longest_run": "Our DFT code, r²SCAN+D4 relaxation (20 atoms, 32 k-points, 5 steps): 24 s on 4 vCPUs (AMD EPYC)"}, {"method": "r²SCAN+rVV10", "program": "our DFT code", "values": {"volume": 13.59, "a": 6.477}, "minus_measured": {"volume": -0.59, "a": -0.093}, "volume_above_measured_percent": -4.2, "vCPU_hours": 0.18, "longest_run": "Our DFT code, r²SCAN+rVV10 relaxation (20 atoms, 32 k-points, 7 steps): 65 s on 4 vCPUs (AMD EPYC)"}, {"method": "SCAN", "program": "VASP 6.6.1", "values": {"volume": 13.64, "a": 6.486}, "minus_measured": {"volume": -0.54, "a": -0.084}, "volume_above_measured_percent": -3.8}, {"method": "r²SCAN, at 300 K with vibrations", "program": "Our DFT code; the learned potential PET-OMAD; the learned potential PET-MAD; the learned potential PET-OMat", "structure_from": "r²SCAN", "calculation": "quasi-harmonic phonons", "notes": ["Learned potentials only chose its wavevectors and screened its stability."], "caution": "Some of these results are doubtful; see the notes after them.", "values": {"volume": 14.52}, "details": {"volume": "and 13.98 without them"}, "minus_measured": {"volume": 0.34}, "vCPU_hours": 5.6, "longest_run": "Our DFT code, r²SCAN single point (40 atoms, 3×3×3 k-mesh): 46 s on 16 vCPUs (Intel Xeon)", "notes_on_the_results": {"notes": ["In DFT the crystal is stable at the wavevectors that were calculated, near the volume that zero-point motion gives it. It is stable throughout the zone in the learned potentials PET-OMAD and PET-OMat, on structures that the potentials relaxed and DFT didn't. But in the learned potential PET-MAD, which relaxes the structure in place of DFT, the crystal has an imaginary mode of 30i cm⁻¹ at rest or under a slight strain."]}}], "hybrid functionals": [{"method": "B3LYP", "program": "our DFT code", "values": {"volume": 14.7, "a": 6.649}, "minus_measured": {"volume": 0.52, "a": 0.079}, "volume_above_measured_percent": 3.7, "vCPU_hours": 0.55, "longest_run": "Our DFT code, B3LYP relaxation (20 atoms, 3×3×3 k-mesh, 4 steps): 71 s on 16 vCPUs (AMD EPYC)"}, {"method": "HSE06", "program": "our DFT code", "values": {"volume": 14.51, "a": 6.621}, "minus_measured": {"volume": 0.33, "a": 0.051}, "volume_above_measured_percent": 2.3, "vCPU_hours": 0.53, "longest_run": "Our DFT code, HSE06 relaxation (20 atoms, 3×3×3 k-mesh, 5 steps): 63 s on 16 vCPUs (AMD EPYC)"}, {"method": "HSE06", "program": "VASP 6.6.1", "values": {"volume": 14.5, "a": 6.619}, "minus_measured": {"volume": 0.32, "a": 0.049}, "volume_above_measured_percent": 2.3}, {"method": "HSE06+D3", "program": "our DFT code", "values": {"volume": 13.73, "a": 6.5}, "minus_measured": {"volume": -0.45, "a": -0.07}, "volume_above_measured_percent": -3.2, "vCPU_hours": 0.77, "longest_run": "Our DFT code, HSE06+D3 relaxation (20 atoms, 3×3×3 k-mesh, 5 steps): 80 s on 16 vCPUs (AMD EPYC)"}, {"method": "HSEsol", "program": "our DFT code", "values": {"volume": 13.86, "a": 6.52}, "minus_measured": {"volume": -0.32, "a": -0.05}, "volume_above_measured_percent": -2.2, "vCPU_hours": 0.76, "longest_run": "Our DFT code, HSEsol single point with band energies (20 atoms, 3×3×3 k-mesh, bands at 3 k-points): 95 s on 16 vCPUs (AMD EPYC)"}, {"method": "PBE0", "program": "our DFT code", "values": {"volume": 14.49, "a": 6.618}, "minus_measured": {"volume": 0.31, "a": 0.048}, "volume_above_measured_percent": 2.2, "vCPU_hours": 0.72, "longest_run": "Our DFT code, PBE0 relaxation (20 atoms, 3×3×3 k-mesh, 5 steps): 1.8 min on 16 vCPUs (AMD EPYC)"}, {"method": "r²SCAN0", "program": "our DFT code", "values": {"volume": 13.72, "a": 6.499}, "minus_measured": {"volume": -0.46, "a": -0.071}, "volume_above_measured_percent": -3.2, "vCPU_hours": 0.46, "longest_run": "Our DFT code, r²SCAN0 relaxation (20 atoms, 3×3×3 k-mesh, 5 steps): 59 s on 16 vCPUs (AMD EPYC)"}, {"method": "r²SCANh", "program": "our DFT code", "values": {"volume": 13.88, "a": 6.523}, "minus_measured": {"volume": -0.3, "a": -0.047}, "volume_above_measured_percent": -2.2, "vCPU_hours": 0.49, "longest_run": "Our DFT code, r²SCANh relaxation (20 atoms, 3×3×3 k-mesh, 4 steps): 62 s on 16 vCPUs (AMD EPYC)"}]}, "without_a_value": [{"methods": ["r²SCAN-L in VASP"], "why": "Our set-up doesn't run it."}, {"methods": ["OFR2 in VASP"], "why": "Our set-up doesn't run it."}, {"methods": ["AFQMC on the volume, on r²SCAN in our DFT code"], "why": "Our set-up doesn't run it: The RPA that corrects AFQMC could outlast the 20 hours that a run is given here. That limit goes by the cell's volume and electrons, the number of its symmetry operations, and an estimate of its k-mesh, which changes in steps, so that a slightly larger cell can be within it."}]}